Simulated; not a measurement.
{"formula": "ErPt3", "space_group": "Pm-3m", "property": "formation and cohesive energy", "units": {"formation energy": "eV per atom", "cohesive energy": "eV per atom"}, "notes": ["A measured enthalpy of formation is usually for about 298 K, and from the elements in their standard states. It includes zero-point motion and the heat that the compound and its elements take up from 0 K, which a calculated formation energy leaves out.", "The measured volume is a single paper's, mostly at room temperature, and other papers' can differ from it by 1 or 2%.", "The starting structure is a measured one from the Crystallography Open Database, with 4 atoms in the primitive cell.", "Our PAW files hold the 4f electrons of Er in the core, as those of a trivalent ion, so its 4f moments and levels are left out unless a method treats that shell by name.", "A method without structure_from relaxed the crystal itself. Its time sums all of its runs on this crystal, with any search of magnetic orders. A method with structure_from starts from that ground state, whose runs its time leaves out, and so does one with relaxed_again_from, which then relaxes the crystal by its own method. Runs on elements and free atoms, which many crystals share, are mostly left out too. Machines differ, so like runs' times can differ severalfold. K-points are counted before symmetry."], "measured": [{"quantity": "enthalpy of formation", "value": -0.97, "conditions": "give or take 0.019, by direct synthesis calorimetry, taken here to be of the form with space group Pm-3m", "source": "Guo and Kleppa, International Journal of Materials Research, 1996"}, {"quantity": "cohesive energy", "value": 6.19, "conditions": "as an enthalpy, which we made from the first enthalpy of formation above and the elements' measured enthalpies of atomisation at 298 K", "source": "for the elements, Li, A Compendium of Geochemistry, 2000, Table I-2, mostly from the NBS tables of 1982", "remark": "Vibrations, and the free atoms' spin–orbit coupling, usually put such a value below the cohesive energy that is calculated without them, most of all with light or with heavy elements."}], "calculated": {"learned potentials": [{"method": "MACE-MPA-0 (a learned potential that was trained on PBE), at its own relaxed structure and not DFT's", "program": "UPET 0.3.1; MACE 0.3.16; ASE 3.30", "values": {"formation energy": -1.069}, "minus_measured": {"formation energy": -0.099}, "vCPU_hours": 0.14, "longest_run": "The learned potentials MACE-MPA-0, PET-MAD, PET-OMat and PET-OMATPES, relaxation in each (1 atom): 28 s on 4 vCPUs (AMD EPYC)", "time_is_shared_with": ["PET-OMat"]}, {"method": "PET-OMat (a learned potential that was trained on PBE), at its own relaxed structure and not DFT's", "program": "UPET 0.3.1; MACE 0.3.16; ASE 3.30", "values": {"formation energy": -1.061}, "minus_measured": {"formation energy": -0.091}, "vCPU_hours": 0.14, "longest_run": "The learned potentials MACE-MPA-0, PET-MAD, PET-OMat and PET-OMATPES, relaxation in each (1 atom): 28 s on 4 vCPUs (AMD EPYC)", "time_is_shared_with": ["MACE-MPA-0"]}], "the local density approximation": [{"method": "LDA", "program": "our DFT code", "notes": ["Its PAW files were made for PBE, and in tests two programs' LDA formation energies typically differed by 0.01 eV per atom, and by 0.02 in oxides."], "values": {"formation energy": -1.104}, "minus_measured": {"formation energy": -0.134}, "volume_above_measured_percent": -3.4, "vCPU_hours": 0.042, "longest_run": "Our DFT code, LDA relaxation (4 atoms, 3,456 k-points, 4 steps): 10 s on 4 vCPUs (AMD EPYC)"}], "GGAs": [{"method": "AM05", "program": "VASP 6.6.1", "values": {"formation energy": -1.049}, "minus_measured": {"formation energy": -0.079}, "volume_above_measured_percent": -1.6}, {"method": "BLYP", "program": "our DFT code", "values": {"formation energy": -1.108}, "minus_measured": {"formation energy": -0.138}, "volume_above_measured_percent": 9.9, "vCPU_hours": 0.09, "longest_run": "Our DFT code, BLYP relaxation (4 atoms, 2,916 k-points, 4 steps): 16 s on 4 vCPUs (AMD EPYC)"}, {"method": "PBE", "program": "VASP 6.6.1", "values": {"formation energy": -1.049}, "minus_measured": {"formation energy": -0.079}, "volume_above_measured_percent": 3.5}, {"method": "PBE", "program": "our DFT code", "values": {"formation energy": -1.045}, "minus_measured": {"formation energy": -0.075}, "volume_above_measured_percent": 3.5, "vCPU_hours": 0.047, "longest_run": "Our DFT code, PBE relaxation (4 atoms, 3,456 k-points, 4 steps): 17 s on 4 vCPUs (AMD EPYC)"}, {"method": "PBEsol", "program": "our DFT code", "values": {"formation energy": -1.064}, "minus_measured": {"formation energy": -0.094}, "volume_above_measured_percent": -1.1, "vCPU_hours": 0.046, "longest_run": "Our DFT code, PBEsol relaxation (4 atoms, 3,456 k-points, 4 steps): 11 s on 4 vCPUs (AMD EPYC)"}, {"method": "PBEsol", "program": "VASP 6.6.1", "values": {"formation energy": -1.069}, "minus_measured": {"formation energy": -0.099}, "volume_above_measured_percent": -1.0}, {"method": "revPBE", "program": "our DFT code", "values": {"formation energy": -1.029}, "minus_measured": {"formation energy": -0.059}, "volume_above_measured_percent": 5.2, "vCPU_hours": 0.053, "longest_run": "Our DFT code, revPBE relaxation (4 atoms, 3,456 k-points, 4 steps): 20 s on 4 vCPUs (AMD EPYC)"}, {"method": "RPBE", "program": "our DFT code", "values": {"formation energy": -1.023}, "minus_measured": {"formation energy": -0.053}, "volume_above_measured_percent": 5.8, "vCPU_hours": 0.052, "longest_run": "Our DFT code, RPBE relaxation (4 atoms, 3,456 k-points, 4 steps): 19 s on 4 vCPUs (AMD EPYC)"}], "GGAs with dispersion forces": [{"method": "BEEF-vdW", "program": "VASP 6.6.1", "notes": ["Its formation energy is from hcp Er (space group P6_3/mmc) and fcc Pt (space group Fm-3m, ferromagnetic in BEEF-vdW, unlike the real metal)."], "values": {"formation energy": -1.058}, "minus_measured": {"formation energy": -0.088}, "volume_above_measured_percent": 5.6}, {"method": "optB86b-vdW", "program": "VASP 6.6.1", "values": {"formation energy": -1.09}, "minus_measured": {"formation energy": -0.12}, "volume_above_measured_percent": 1.3}, {"method": "optB88-vdW", "program": "VASP 6.6.1", "values": {"formation energy": -1.113}, "minus_measured": {"formation energy": -0.143}, "volume_above_measured_percent": 3.7}, {"method": "PBE+D3", "program": "our DFT code", "values": {"formation energy": -1.062}, "minus_measured": {"formation energy": -0.092}, "volume_above_measured_percent": -0.1, "vCPU_hours": 0.044, "longest_run": "Our DFT code, PBE+D3 relaxation (4 atoms, 3,456 k-points, 4 steps): 11 s on 4 vCPUs (AMD EPYC)"}, {"method": "rev-vdW-DF2", "program": "VASP 6.6.1", "values": {"formation energy": -1.09}, "minus_measured": {"formation energy": -0.12}, "volume_above_measured_percent": 1.6}, {"method": "revPBE+D3", "program": "our DFT code", "values": {"formation energy": -1.048}, "minus_measured": {"formation energy": -0.078}, "volume_above_measured_percent": -1.6, "vCPU_hours": 0.051, "longest_run": "Our DFT code, revPBE+D3 relaxation (4 atoms, 3,456 k-points, 4 steps): 17 s on 4 vCPUs (AMD EPYC)"}, {"method": "rVV10", "program": "VASP 6.6.1", "values": {"formation energy": -1.052}, "minus_measured": {"formation energy": -0.082}, "volume_above_measured_percent": 7.0}, {"method": "vdW-DF-cx", "program": "VASP 6.6.1", "values": {"formation energy": -1.086}, "minus_measured": {"formation energy": -0.116}, "volume_above_measured_percent": -0.3}, {"method": "vdW-DF2", "program": "VASP 6.6.1", "values": {"formation energy": -1.106}, "minus_measured": {"formation energy": -0.136}, "volume_above_measured_percent": 14.5}, {"method": "vdW-DF3-opt2", "program": "VASP 6.6.1", "values": {"formation energy": -1.094}, "minus_measured": {"formation energy": -0.124}, "volume_above_measured_percent": 1.2}, {"method": "BEEF-vdW, with its ensemble's spread", "program": "VASP 6.6.1", "relaxed_again_from": "r²SCAN", "uncertainty_of_the_calculation": {"formation energy": 0.09}, "values": {"formation energy": -1.058}, "minus_measured": {"formation energy": -0.088}}], "meta-GGAs": [{"method": "LAK", "program": "VASP 6.6.1", "values": {"formation energy": -1.08}, "minus_measured": {"formation energy": -0.11}, "volume_above_measured_percent": 6.0, "notes_on_the_results": {"notes": ["Its formation energy is from hcp Er (space group P6_3/mmc, with weak ferromagnetic 5d moments in LAK) and fcc Pt (space group Fm-3m, ferromagnetic in LAK, unlike the real metal)."]}}, {"method": "MS2", "program": "VASP 6.6.1", "values": {"formation energy": -1.053}, "minus_measured": {"formation energy": -0.083}, "volume_above_measured_percent": -1.8}, {"method": "OFR2", "program": "VASP 6.6.1", "notes": ["In our tests this functional took one or more elements, which it isn't run on, to energies that seem too low by over 0.1 eV per atom. A compound could do the same."], "values": {"formation energy": -1.107}, "minus_measured": {"formation energy": -0.137}, "volume_above_measured_percent": -0.4}, {"method": "revTPSS", "program": "VASP 6.6.1", "notes": ["In our tests this functional took one or more elements, which it isn't run on, to energies that seem too low by over 0.1 eV per atom. A compound could do the same."], "values": {"formation energy": -1.04}, "minus_measured": {"formation energy": -0.07}, "volume_above_measured_percent": -1.0}, {"method": "r²SCAN+D3", "program": "our DFT code", "values": {"formation energy": -1.158}, "minus_measured": {"formation energy": -0.188}, "volume_above_measured_percent": -0.5, "vCPU_hours": 0.047, "longest_run": "Our DFT code, r²SCAN+D3 relaxation (4 atoms, 3,456 k-points, 5 steps): 9 s on 4 vCPUs (AMD EPYC)"}, {"method": "SCAN", "program": "VASP 6.6.1", "values": {"formation energy": -1.209}, "minus_measured": {"formation energy": -0.239}, "volume_above_measured_percent": -1.8, "notes_on_the_results": {"notes": ["Its formation energy is from hcp Er (space group P6_3/mmc, with weak ferromagnetic 5d moments in SCAN) and fcc Pt (space group Fm-3m, ferromagnetic in SCAN, unlike the real metal)."]}}], "hybrid functionals": [{"method": "HSE06+D3", "program": "our DFT code", "values": {"formation energy": -1.23}, "minus_measured": {"formation energy": -0.26}, "volume_above_measured_percent": -4.1, "vCPU_hours": 1.3, "longest_run": "Our DFT code, HSE06+D3 relaxation (4 atoms, 500 k-points, 6 steps): 1.7 min on 16 vCPUs (AMD EPYC)", "notes_on_the_results": {"notes": ["Its formation energy is from hcp Er (space group P6_3/mmc, with weak ferromagnetic 5d moments in HSE06+D3) and fcc Pt (space group Fm-3m, ferromagnetic in the lowest state that our search found in HSE06+D3, unlike the real metal; the moments lower it by about 40 meV per atom)."]}}, {"method": "PBE0", "program": "our DFT code", "values": {"formation energy": -1.186}, "minus_measured": {"formation energy": -0.216}, "volume_above_measured_percent": 0.6, "vCPU_hours": 1.9, "longest_run": "Our DFT code, PBE0 relaxation (4 atoms, 500 k-points, 4 steps): 2.6 min on 16 vCPUs (Intel Xeon)", "notes_on_the_results": {"notes": ["Its formation energy is from hcp Er (space group P6_3/mmc, with weak ferromagnetic 5d moments in PBE0) and fcc Pt (space group Fm-3m, ferromagnetic in the lowest state that our search found in PBE0, unlike the real metal)."]}}, {"method": "r²SCAN0", "program": "our DFT code", "values": {"formation energy": -1.25}, "minus_measured": {"formation energy": -0.28}, "volume_above_measured_percent": -0.6, "vCPU_hours": 1.6, "longest_run": "Our DFT code, r²SCAN0 single point (4 atoms, 500 k-points, spin-polarised): 2.0 min on 16 vCPUs (AMD EPYC)", "notes_on_the_results": {"notes": ["Its formation energy is from hcp Er (space group P6_3/mmc, with weak ferromagnetic 5d moments in r²SCAN0) and fcc Pt (space group Fm-3m, ferromagnetic in the lowest state that our search found in r²SCAN0, unlike the real metal)."]}}], "the RPA": [{"method": "RPA", "program": "VASP 6.6.1", "structure_from": "r²SCAN", "uncertainty_of_the_calculation": {"formation energy": 0.05}, "notes": ["The RPA's orbitals, r²SCAN's and not PBEsol's, were chosen here partly because they matched measured energies and volumes slightly better, in tests that may have included this crystal."], "values": {"formation energy": -1.1}, "minus_measured": {"formation energy": -0.13}}]}, "without_a_value": [{"methods": ["HSE06 in VASP"], "why": "Our set-up doesn't run it."}, {"methods": ["r²SCAN in ABINIT"], "why": "Our set-up doesn't run it."}, {"methods": ["r²SCAN-L in VASP"], "why": "Our set-up doesn't run it."}, {"methods": ["AFQMC on cohesion, on r²SCAN in our DFT code"], "why": "Our set-up doesn't run it: AFQMC isn't set up for Er, for want of an atomic dataset with which its Hartree–Fock and RPA parts are known to be sound."}, {"methods": ["diffusion Monte Carlo on cohesion, on r²SCAN in our DFT code"], "why": "Our set-up doesn't run it: This tool has no energy for a free atom of Er."}]}